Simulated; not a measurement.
{"formula": "NbAu2", "space_group": "P6/mmm", "property": "cell", "units": {"volume": "Å³ per atom", "a": "Å", "c": "Å"}, "notes": ["The measured volume is a single paper's, mostly at room temperature, and other papers' can differ from it by 1 or 2%.", "A calculated cell leaves out zero-point and thermal expansion, unless its method names them.", "The starting structure is a measured one from the Crystallography Open Database, with 3 atoms in the primitive cell.", "A method without structure_from relaxed the crystal itself. Its time sums all of its runs on this crystal, with any search of magnetic orders. A method with structure_from starts from that ground state, whose runs its time leaves out, and so does one with relaxed_again_from, which then relaxes the crystal by its own method. Runs on elements and free atoms, which many crystals share, are mostly left out too. Machines differ, so like runs' times can differ severalfold. K-points are counted before symmetry."], "measured": [{"quantity": "volume", "value": 16.69, "conditions": "at an unlisted temperature", "source": "Naturwissenschaften 47, 512, 1960; COD 1510446"}, {"quantity": "a", "value": 4.61, "conditions": "at an unlisted temperature", "source": "Naturwissenschaften 47, 512, 1960; COD 1510446"}, {"quantity": "c", "value": 2.72, "conditions": "at an unlisted temperature", "source": "Naturwissenschaften 47, 512, 1960; COD 1510446"}], "calculated": {"learned potentials": [{"method": "MACE-MPA-0 (a learned potential that was trained on PBE), at its own relaxed structure and not DFT's", "program": "UPET 0.3.1; MACE 0.3.16; ASE 3.30", "calculation": "a look by learned potentials", "values": {"volume": 17.5}, "minus_measured": {"volume": 0.81}, "vCPU_hours": 0.36, "longest_run": "The learned potentials MACE-MPA-0, PET-MAD, PET-OMat and PET-OMATPES, relaxation in each (5 atoms): 33 s on 4 vCPUs (AMD EPYC)", "time_is_shared_with": ["PET-MAD", "PET-OMATPES", "PET-OMat"]}, {"method": "PET-MAD (a learned potential that was trained on r²SCAN), at its own relaxed structure and not DFT's", "program": "UPET 0.3.1; MACE 0.3.16; ASE 3.30", "calculation": "a look by learned potentials", "values": {"volume": 17.26}, "minus_measured": {"volume": 0.57}, "vCPU_hours": 0.36, "longest_run": "The learned potentials MACE-MPA-0, PET-MAD, PET-OMat and PET-OMATPES, relaxation in each (5 atoms): 33 s on 4 vCPUs (AMD EPYC)", "time_is_shared_with": ["PET-OMATPES", "PET-OMat", "MACE-MPA-0"]}, {"method": "PET-OMat (a learned potential that was trained on PBE), at its own relaxed structure and not DFT's", "program": "UPET 0.3.1; MACE 0.3.16; ASE 3.30", "calculation": "a look by learned potentials", "values": {"volume": 17.47}, "minus_measured": {"volume": 0.78}, "vCPU_hours": 0.36, "longest_run": "The learned potentials MACE-MPA-0, PET-MAD, PET-OMat and PET-OMATPES, relaxation in each (5 atoms): 33 s on 4 vCPUs (AMD EPYC)", "time_is_shared_with": ["PET-MAD", "PET-OMATPES", "MACE-MPA-0"]}, {"method": "PET-OMATPES (a learned potential that was trained on r²SCAN), at its own relaxed structure and not DFT's", "program": "UPET 0.3.1; MACE 0.3.16; ASE 3.30", "calculation": "a look by learned potentials", "values": {"volume": 17.32}, "minus_measured": {"volume": 0.63}, "vCPU_hours": 0.36, "longest_run": "The learned potentials MACE-MPA-0, PET-MAD, PET-OMat and PET-OMATPES, relaxation in each (5 atoms): 33 s on 4 vCPUs (AMD EPYC)", "time_is_shared_with": ["PET-MAD", "PET-OMat", "MACE-MPA-0"]}], "the local density approximation": [{"method": "LDA", "program": "our DFT code", "values": {"volume": 16.46, "a": 4.589, "c": 2.708}, "minus_measured": {"volume": -0.23, "a": -0.021, "c": -0.012}, "volume_above_measured_percent": -1.3, "vCPU_hours": 0.091, "longest_run": "Our DFT code, LDA relaxation (3 atoms, 5,400 k-points, 5 steps): 38 s on 4 vCPUs (Intel Xeon)"}], "GGAs": [{"method": "AM05", "program": "VASP 6.6.1", "values": {"volume": 16.74, "a": 4.614, "c": 2.724}, "minus_measured": {"volume": 0.05, "a": 0.004, "c": 0.004}, "volume_above_measured_percent": 0.3}, {"method": "BLYP", "program": "our DFT code", "values": {"volume": 18.59, "a": 4.787, "c": 2.809}, "minus_measured": {"volume": 1.9, "a": 0.177, "c": 0.089}, "volume_above_measured_percent": 11.4, "vCPU_hours": 0.15, "longest_run": "Our DFT code, BLYP relaxation (3 atoms, 896 k-points, spin-polarised, 6 steps): 26 s on 4 vCPUs (Intel Xeon)"}, {"method": "PBE", "program": "VASP 6.6.1", "values": {"volume": 17.54, "a": 4.689, "c": 2.764}, "minus_measured": {"volume": 0.85, "a": 0.079, "c": 0.044}, "volume_above_measured_percent": 5.1}, {"method": "PBE", "program": "our DFT code", "values": {"volume": 17.54, "a": 4.689, "c": 2.764}, "minus_measured": {"volume": 0.85, "a": 0.079, "c": 0.044}, "volume_above_measured_percent": 5.1, "vCPU_hours": 0.062, "longest_run": "Our DFT code, PBE relaxation (3 atoms, 4,704 k-points, 5 steps): 10 s on 4 vCPUs (AMD EPYC)"}, {"method": "PBEsol", "program": "our DFT code", "values": {"volume": 16.82, "a": 4.622, "c": 2.728}, "minus_measured": {"volume": 0.13, "a": 0.012, "c": 0.008}, "volume_above_measured_percent": 0.8, "vCPU_hours": 0.12, "longest_run": "Our DFT code, PBEsol relaxation (3 atoms, 5,400 k-points, 6 steps): 42 s on 4 vCPUs (Intel Xeon)"}, {"method": "PBEsol", "program": "VASP 6.6.1", "values": {"volume": 16.82, "a": 4.622, "c": 2.728}, "minus_measured": {"volume": 0.13, "a": 0.012, "c": 0.008}, "volume_above_measured_percent": 0.8}, {"method": "revPBE", "program": "our DFT code", "values": {"volume": 17.79, "a": 4.712, "c": 2.776}, "minus_measured": {"volume": 1.1, "a": 0.102, "c": 0.056}, "volume_above_measured_percent": 6.6, "vCPU_hours": 0.067, "longest_run": "Our DFT code, revPBE relaxation (3 atoms, 896 k-points, spin-polarised, 5 steps): 20 s on 4 vCPUs (Intel Xeon)"}, {"method": "RPBE", "program": "our DFT code", "values": {"volume": 17.9, "a": 4.722, "c": 2.781}, "minus_measured": {"volume": 1.21, "a": 0.112, "c": 0.061}, "volume_above_measured_percent": 7.3, "vCPU_hours": 0.061, "longest_run": "Our DFT code, RPBE relaxation (3 atoms, 4,704 k-points, 5 steps): 12 s on 4 vCPUs (AMD EPYC)"}], "GGAs with dispersion forces": [{"method": "BEEF-vdW", "program": "VASP 6.6.1", "values": {"volume": 17.9, "a": 4.725, "c": 2.779}, "minus_measured": {"volume": 1.21, "a": 0.115, "c": 0.059}, "volume_above_measured_percent": 7.3}, {"method": "optB86b-vdW", "program": "VASP 6.6.1", "values": {"volume": 17.17, "a": 4.655, "c": 2.745}, "minus_measured": {"volume": 0.48, "a": 0.045, "c": 0.025}, "volume_above_measured_percent": 2.9}, {"method": "optB88-vdW", "program": "VASP 6.6.1", "values": {"volume": 17.55, "a": 4.691, "c": 2.763}, "minus_measured": {"volume": 0.86, "a": 0.081, "c": 0.043}, "volume_above_measured_percent": 5.2}, {"method": "PBE+D3", "program": "our DFT code", "values": {"volume": 16.93, "a": 4.633, "c": 2.732}, "minus_measured": {"volume": 0.24, "a": 0.023, "c": 0.012}, "volume_above_measured_percent": 1.4, "vCPU_hours": 0.097, "longest_run": "Our DFT code, PBE+D3 relaxation (3 atoms, 4,704 k-points, 5 steps): 33 s on 4 vCPUs (Intel Xeon)"}, {"method": "rev-vdW-DF2", "program": "VASP 6.6.1", "values": {"volume": 17.23, "a": 4.66, "c": 2.748}, "minus_measured": {"volume": 0.54, "a": 0.05, "c": 0.028}, "volume_above_measured_percent": 3.2}, {"method": "revPBE+D3", "program": "our DFT code", "values": {"volume": 16.63, "a": 4.606, "c": 2.715}, "minus_measured": {"volume": -0.06, "a": -0.004, "c": -0.005}, "volume_above_measured_percent": -0.3, "vCPU_hours": 0.079, "longest_run": "Our DFT code, revPBE+D3 relaxation (3 atoms, 896 k-points, spin-polarised, 6 steps): 22 s on 4 vCPUs (Intel Xeon)"}, {"method": "rVV10", "program": "VASP 6.6.1", "values": {"volume": 18.07, "a": 4.735, "c": 2.792}, "minus_measured": {"volume": 1.38, "a": 0.125, "c": 0.072}, "volume_above_measured_percent": 8.3}, {"method": "vdW-DF-cx", "program": "VASP 6.6.1", "values": {"volume": 16.92, "a": 4.631, "c": 2.733}, "minus_measured": {"volume": 0.23, "a": 0.021, "c": 0.013}, "volume_above_measured_percent": 1.4}, {"method": "vdW-DF2", "program": "VASP 6.6.1", "values": {"volume": 19.31, "a": 4.847, "c": 2.847}, "minus_measured": {"volume": 2.62, "a": 0.237, "c": 0.127}, "volume_above_measured_percent": 15.7}, {"method": "vdW-DF3-opt2", "program": "VASP 6.6.1", "values": {"volume": 17.17, "a": 4.655, "c": 2.746}, "minus_measured": {"volume": 0.48, "a": 0.045, "c": 0.026}, "volume_above_measured_percent": 2.9}], "meta-GGAs": [{"method": "LAK", "program": "VASP 6.6.1", "values": {"volume": 18.09, "a": 4.737, "c": 2.792}, "minus_measured": {"volume": 1.4, "a": 0.127, "c": 0.072}, "volume_above_measured_percent": 8.4}, {"method": "MS2", "program": "VASP 6.6.1", "values": {"volume": 16.81, "a": 4.616, "c": 2.732}, "minus_measured": {"volume": 0.12, "a": 0.006, "c": 0.012}, "volume_above_measured_percent": 0.7}, {"method": "OFR2", "program": "VASP 6.6.1", "values": {"volume": 16.95, "a": 4.636, "c": 2.733}, "minus_measured": {"volume": 0.26, "a": 0.026, "c": 0.013}, "volume_above_measured_percent": 1.6}, {"method": "revTPSS", "program": "VASP 6.6.1", "values": {"volume": 16.88, "a": 4.623, "c": 2.735}, "minus_measured": {"volume": 0.19, "a": 0.013, "c": 0.015}, "volume_above_measured_percent": 1.1}, {"method": "r²SCAN", "program": "our DFT code", "values": {"volume": 17.2, "a": 4.662, "c": 2.743}, "minus_measured": {"volume": 0.51, "a": 0.052, "c": 0.023}, "volume_above_measured_percent": 3.1, "vCPU_hours": 0.11, "longest_run": "Our DFT code, r²SCAN relaxation (3 atoms, 4,704 k-points, 4 steps): 36 s on 4 vCPUs (Intel Xeon)"}, {"method": "r²SCAN", "program": "VASP 6.6.1", "values": {"volume": 17.2, "a": 4.663, "c": 2.74}, "minus_measured": {"volume": 0.51, "a": 0.053, "c": 0.02}, "volume_above_measured_percent": 3.1}, {"method": "r²SCAN", "program": "ABINIT 10.8.3", "values": {"volume": 17.26, "a": 4.668, "c": 2.743}, "minus_measured": {"volume": 0.57, "a": 0.058, "c": 0.023}, "volume_above_measured_percent": 3.4}, {"method": "r²SCAN+D3", "program": "our DFT code", "values": {"volume": 16.93, "a": 4.637, "c": 2.729}, "minus_measured": {"volume": 0.24, "a": 0.027, "c": 0.009}, "volume_above_measured_percent": 1.5, "vCPU_hours": 0.093, "longest_run": "Our DFT code, r²SCAN+D3 relaxation (3 atoms, 896 k-points, spin-polarised, 6 steps): 24 s on 4 vCPUs (Intel Xeon)"}, {"method": "r²SCAN+D4", "program": "our DFT code", "values": {"volume": 17.07, "a": 4.649, "c": 2.736}, "minus_measured": {"volume": 0.38, "a": 0.039, "c": 0.016}, "volume_above_measured_percent": 2.3, "vCPU_hours": 0.11, "longest_run": "Our DFT code, r²SCAN+D4 relaxation (3 atoms, 896 k-points, spin-polarised, 6 steps): 24 s on 4 vCPUs (Intel Xeon)"}, {"method": "r²SCAN+rVV10", "program": "our DFT code", "values": {"volume": 17.0, "a": 4.642, "c": 2.733}, "minus_measured": {"volume": 0.31, "a": 0.032, "c": 0.013}, "volume_above_measured_percent": 1.9, "vCPU_hours": 0.13, "longest_run": "Our DFT code, r²SCAN+rVV10 relaxation (3 atoms, 896 k-points, spin-polarised, 6 steps): 25 s on 4 vCPUs (Intel Xeon)"}, {"method": "r²SCAN-L", "program": "VASP 6.6.1", "values": {"volume": 17.57, "a": 4.696, "c": 2.76}, "minus_measured": {"volume": 0.88, "a": 0.086, "c": 0.04}, "volume_above_measured_percent": 5.3}, {"method": "SCAN", "program": "VASP 6.6.1", "values": {"volume": 16.8, "a": 4.615, "c": 2.731}, "minus_measured": {"volume": 0.11, "a": 0.005, "c": 0.011}, "volume_above_measured_percent": 0.6}], "hybrid functionals": [{"method": "B3LYP", "program": "our DFT code", "values": {"volume": 17.98, "a": 4.751, "c": 2.759}, "minus_measured": {"volume": 1.29, "a": 0.141, "c": 0.039}, "volume_above_measured_percent": 7.8, "vCPU_hours": 1.4, "longest_run": "Our DFT code, B3LYP single point (3 atoms, 539 k-points, spin-polarised): 97 s on 16 vCPUs (AMD EPYC)"}, {"method": "HSE06", "program": "our DFT code", "values": {"volume": 17.06, "a": 4.659, "c": 2.723}, "minus_measured": {"volume": 0.37, "a": 0.049, "c": 0.003}, "volume_above_measured_percent": 2.2, "vCPU_hours": 1.3, "longest_run": "Our DFT code, HSE06 relaxation (3 atoms, 539 k-points, 5 steps): 3.2 min on 16 vCPUs (Intel Xeon)"}, {"method": "HSE06", "program": "VASP 6.6.1", "values": {"volume": 17.11, "a": 4.648, "c": 2.744}, "minus_measured": {"volume": 0.42, "a": 0.038, "c": 0.024}, "volume_above_measured_percent": 2.5}, {"method": "HSE06+D3", "program": "our DFT code", "values": {"volume": 16.31, "a": 4.586, "c": 2.686}, "minus_measured": {"volume": -0.38, "a": -0.024, "c": -0.034}, "volume_above_measured_percent": -2.3, "vCPU_hours": 0.99, "longest_run": "Our DFT code, HSE06+D3 relaxation (3 atoms, 539 k-points, 6 steps): 2.0 min on 16 vCPUs (Intel Xeon)"}, {"method": "HSEsol", "program": "our DFT code", "values": {"volume": 16.64, "a": 4.618, "c": 2.703}, "minus_measured": {"volume": -0.05, "a": 0.008, "c": -0.017}, "volume_above_measured_percent": -0.3, "vCPU_hours": 1.1, "longest_run": "Our DFT code, HSEsol relaxation (3 atoms, 539 k-points, 6 steps): 2.1 min on 16 vCPUs (AMD EPYC)"}, {"method": "PBE0", "program": "our DFT code", "values": {"volume": 17.07, "a": 4.661, "c": 2.722}, "minus_measured": {"volume": 0.38, "a": 0.051, "c": 0.002}, "volume_above_measured_percent": 2.3, "vCPU_hours": 2.1, "longest_run": "Our DFT code, PBE0 single point (3 atoms, 539 k-points, spin-polarised): 3.2 min on 16 vCPUs (Intel Xeon)"}, {"method": "r²SCAN0", "program": "our DFT code", "values": {"volume": 16.9, "a": 4.65, "c": 2.708}, "minus_measured": {"volume": 0.21, "a": 0.04, "c": -0.012}, "volume_above_measured_percent": 1.3, "vCPU_hours": 1.4, "longest_run": "Our DFT code, r²SCAN0 relaxation (3 atoms, 539 k-points, 6 steps): 1.8 min on 16 vCPUs (AMD EPYC)"}, {"method": "r²SCANh", "program": "our DFT code", "values": {"volume": 17.06, "a": 4.656, "c": 2.726}, "minus_measured": {"volume": 0.37, "a": 0.046, "c": 0.006}, "volume_above_measured_percent": 2.3, "vCPU_hours": 1.1, "longest_run": "Our DFT code, r²SCANh relaxation (3 atoms, 539 k-points, 5 steps): 1.8 min on 16 vCPUs (AMD EPYC)"}]}}